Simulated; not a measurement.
{"formula": "YbFeO3", "space_group": "Pnma", "property": "magnetic order and moments", "units": {}, "notes": ["A real order can be non-collinear, or repeat over a longer distance than any of the few arrangements that are calculated.", "A calculated order is given here only by its sort, so an antiferromagnetic one may have another pattern than the measured one.", "The measured volume is a single paper's, mostly at room temperature, and other papers' can differ from it by 1 or 2%.", "The starting structure is a measured one from the Crystallography Open Database, with 20 atoms in the primitive cell.", "The ground states with a U are in r²SCAN+U (U = 2.5 eV on Fe) and PBE+U (U = 3.5 eV on Fe).", "Each ground state has the lowest of a few collinear magnetic orders, which needn't be the real crystal's.", "A method without structure_from relaxed the crystal itself. Its time sums all of its runs on this crystal, with any search of magnetic orders. A method with structure_from starts from that ground state, whose runs its time leaves out, and so does one with relaxed_again_from, which then relaxes the crystal by its own method. Runs on elements and free atoms, which many crystals share, are mostly left out too. Machines differ, so like runs' times can differ severalfold. K-points are counted before symmetry."], "notes_on_several_methods": [{"methods": ["LDA, among collinear orders", "BLYP, among collinear orders", "PBE, among collinear orders", "PBEsol, among collinear orders", "revPBE, among collinear orders", "RPBE, among collinear orders", "PBE+D3, among collinear orders", "revPBE+D3, among collinear orders"], "note": "The ground state's runs didn't search the filling of the open d or f shell, so a state of lower energy, perhaps with a gap, may have been missed."}], "measured": [{"quantity": "magnetic order of Fe", "value": "antiferromagnetic", "conditions": "of the Fe moments, in a G-type pattern, slightly canted", "source": "quoted by Bazaliy et al., arXiv:cond-mat/0503060, 2005"}], "calculated": {"the local density approximation": [{"method": "LDA, among collinear orders", "program": "dft", "values": {"magnetic order of Fe": "ferromagnetic"}, "volume_above_measured_percent": -12.8, "vCPU_hours": 48, "longest_run": "LDA relaxation (40 atoms, 108 k-points, spin-polarised, 7 steps): 25 min on 16 vCPUs (Intel Xeon)"}], "GGAs": [{"method": "BLYP, among collinear orders", "program": "dft", "values": {"magnetic order of Fe": "antiferromagnetic"}, "volume_above_measured_percent": 4.9, "vCPU_hours": 85, "longest_run": "BLYP relaxation (40 atoms, 96 k-points, spin-polarised, 16 steps): 53 min on 16 vCPUs (Intel Xeon)"}, {"method": "PBE, among collinear orders", "program": "dft", "values": {"magnetic order of Fe": "ferromagnetic"}, "volume_above_measured_percent": -2.3, "vCPU_hours": 62, "longest_run": "PBE relaxation (40 atoms, 96 k-points, spin-polarised, 14 steps): 37 min on 16 vCPUs (Intel Xeon)"}, {"method": "PBEsol, among collinear orders", "program": "dft", "values": {"magnetic order of Fe": "ferromagnetic"}, "volume_above_measured_percent": -7.1, "vCPU_hours": 67, "longest_run": "PBEsol single point (40 atoms, 240 k-points, spin-polarised): 47 min on 32 vCPUs (Intel Xeon)"}, {"method": "revPBE, among collinear orders", "program": "dft", "qualified_as": {"magnetic order of Fe": "undecided"}, "values": {"magnetic order of Fe": "antiferromagnetic"}, "volume_above_measured_percent": 3.2, "vCPU_hours": 461, "longest_run": "revPBE relaxation (80 atoms, 48 k-points, spin-polarised, 14 steps): 7.0 h on 32 vCPUs (AMD EPYC)"}, {"method": "RPBE, among collinear orders", "program": "dft", "qualified_as": {"magnetic order of Fe": "undecided"}, "values": {"magnetic order of Fe": "ferrimagnetic"}, "volume_above_measured_percent": 4.6, "vCPU_hours": 49, "longest_run": "RPBE relaxation (40 atoms, 96 k-points, spin-polarised, 19 steps): 30 min on 16 vCPUs (AMD EPYC)"}], "GGAs with dispersion forces": [{"method": "PBE+D3, among collinear orders", "program": "dft", "values": {"magnetic order of Fe": "ferromagnetic"}, "volume_above_measured_percent": -4.2, "vCPU_hours": 174, "longest_run": "PBE+D3 relaxation (40 atoms, 96 k-points, spin-polarised, 13 steps): 3.0 h on 32 vCPUs (Intel Xeon)"}, {"method": "revPBE+D3, among collinear orders", "program": "dft", "values": {"magnetic order of Fe": "ferromagnetic"}, "volume_above_measured_percent": -3.7, "vCPU_hours": 75, "longest_run": "revPBE+D3 relaxation (40 atoms, 96 k-points, spin-polarised, 11 steps): 69 min on 32 vCPUs (AMD EPYC)"}], "meta-GGAs": [{"method": "r²SCAN+D3, among collinear orders", "program": "dft", "qualified_as": {"magnetic order of Fe": "undecided"}, "values": {"magnetic order of Fe": "antiferromagnetic"}, "volume_above_measured_percent": -1.4, "vCPU_hours": 225, "longest_run": "r²SCAN+D3 relaxation (20 atoms, 192 k-points, spin-polarised, 10 steps): 77 min on 32 vCPUs (Intel Xeon)"}, {"method": "r²SCAN+D4, among collinear orders", "program": "dft", "qualified_as": {"magnetic order of Fe": "undecided"}, "values": {"magnetic order of Fe": "antiferromagnetic"}, "volume_above_measured_percent": -1.2, "vCPU_hours": 215, "longest_run": "r²SCAN+D4 relaxation (20 atoms, 192 k-points, spin-polarised, 19 steps): 1.7 h on 32 vCPUs (AMD EPYC)"}, {"method": "r²SCAN+rVV10, among collinear orders", "program": "dft", "qualified_as": {"magnetic order of Fe": "undecided"}, "values": {"magnetic order of Fe": "antiferromagnetic"}, "volume_above_measured_percent": -1.5, "vCPU_hours": 342, "longest_run": "r²SCAN+rVV10 relaxation (20 atoms, 192 k-points, spin-polarised, 22 steps): 2.8 h on 32 vCPUs (Intel Xeon)"}, {"method": "r²SCAN, among collinear orders", "program": "dft", "qualified_as": {"magnetic order of Fe": "undecided"}, "caution": "Some of these results are doubtful; see the notes after them.", "values": {"magnetic order of Fe": "antiferromagnetic"}, "volume_above_measured_percent": -0.6, "vCPU_hours": 108, "longest_run": "r²SCAN single point (20 atoms, 90 k-points, spin-polarised, light settings): 41 min on 16 vCPUs (Intel Xeon)", "notes_on_the_results": {"notes": ["The order that is lowest in the list has no final run to set against this one, so the pattern of the opposed spins is in doubt."]}}], "functionals with a Hubbard U": [{"method": "PBE+U, among collinear orders", "program": "dft", "values": {"magnetic order of Fe": "ferrimagnetic"}, "volume_above_measured_percent": 3.5, "vCPU_hours": 116, "longest_run": "PBE+U relaxation (20 atoms, 180 k-points, spin-polarised, 17 steps): 3.1 h on 16 vCPUs (Intel Xeon)"}, {"method": "r²SCAN+U, among collinear orders", "program": "dft", "qualified_as": {"magnetic order of Fe": "undecided"}, "values": {"magnetic order of Fe": "ferrimagnetic"}, "volume_above_measured_percent": 0.3, "vCPU_hours": 54, "longest_run": "r²SCAN+U single point (20 atoms, 200 k-points, spin-polarised): 22 min on 16 vCPUs (Intel Xeon)"}], "hybrid functionals": [{"method": "B3LYP, among a few collinear orders from r²SCAN's search", "program": "dft", "qualified_as": {"magnetic order of Fe": "undecided"}, "values": {"magnetic order of Fe": "antiferromagnetic"}, "volume_above_measured_percent": 2.7, "vCPU_hours": 245, "longest_run": "B3LYP relaxation (20 atoms, 54 k-points, spin-polarised, 6 steps): 2.8 h on 16 vCPUs (Intel Xeon)"}, {"method": "HSE06+D3, among a few collinear orders from r²SCAN's search", "program": "dft", "qualified_as": {"magnetic order of Fe": "undecided"}, "values": {"magnetic order of Fe": "antiferromagnetic"}, "volume_above_measured_percent": -2.1, "vCPU_hours": 453, "longest_run": "HSE06+D3 relaxation (20 atoms, 54 k-points, spin-polarised, 5 steps): 4.1 h on 16 vCPUs (Intel Xeon)"}, {"method": "HSE06, among a few collinear orders from r²SCAN's search", "program": "dft", "qualified_as": {"magnetic order of Fe": "undecided"}, "values": {"magnetic order of Fe": "antiferromagnetic"}, "volume_above_measured_percent": 0.0, "vCPU_hours": 208, "longest_run": "HSE06 relaxation (20 atoms, 54 k-points, spin-polarised, 6 steps): 3.5 h on 16 vCPUs (AMD EPYC)"}, {"method": "HSEsol, among a few collinear orders from r²SCAN's search", "program": "dft", "qualified_as": {"magnetic order of Fe": "undecided"}, "values": {"magnetic order of Fe": "antiferromagnetic"}, "volume_above_measured_percent": -2.6, "vCPU_hours": 230, "longest_run": "HSEsol relaxation (20 atoms, 54 k-points, spin-polarised, 6 steps): 2.9 h on 16 vCPUs (AMD EPYC)"}, {"method": "PBE0, among a few collinear orders from r²SCAN's search", "program": "dft", "qualified_as": {"magnetic order of Fe": "undecided"}, "values": {"magnetic order of Fe": "antiferromagnetic"}, "volume_above_measured_percent": 0.0, "vCPU_hours": 226, "longest_run": "PBE0 relaxation (20 atoms, 54 k-points, spin-polarised, 6 steps): 2.4 h on 16 vCPUs (AMD EPYC)"}]}, "without_a_value": [{"methods": ["r²SCANh", "r²SCAN0"], "why": "It gave no result. The electrons did not reach self-consistency."}]}